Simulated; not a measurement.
{"formula": "CsCl", "space_group": "Pm-3m", "property": "formation and cohesive energy", "units": {"formation energy": "eV per atom", "cohesive energy": "eV per atom"}, "notes": ["A measured enthalpy of formation is usually for about 298 K, and from the elements in their standard states. It includes zero-point motion and the heat that the compound and its elements take up from 0 K, which a calculated formation energy leaves out.", "The measured volume is a single paper's, mostly at room temperature, and other papers' can differ from it by 1 or 2%.", "The starting structure is a measured one from the Crystallography Open Database, with 2 atoms in the primitive cell.", "A method without structure_from relaxed the crystal itself. Its time sums all of its runs on this crystal, with any search of magnetic orders. A method with structure_from starts from that ground state, whose runs its time leaves out, and so does one with relaxed_again_from, which then relaxes the crystal by its own method. Runs on elements and free atoms, which many crystals share, are mostly left out too. Machines differ, so like runs' times can differ severalfold. K-points are counted before symmetry."], "measured": [{"quantity": "enthalpy of formation", "value": -2.296, "conditions": "at 298 K, from a table of recommended values, taken here to be of the form with space group Pm-3m", "source": "assessed by Wagman et al., NBS Technical Note 270-8, 1981"}, {"quantity": "cohesive energy", "value": 3.32, "conditions": "as an enthalpy, which we made from the first enthalpy of formation above and the elements' measured enthalpies of atomisation at 298 K", "source": "for the elements, Cox et al., CODATA Key Values for Thermodynamics, 1989", "remark": "Vibrations, and the free atoms' spin–orbit coupling, usually put such a value below the cohesive energy that is calculated without them, most of all with light or with heavy elements."}], "calculated": {"the local density approximation": [{"method": "LDA", "program": "our DFT code", "notes": ["Its PAW files were made for PBE, and in tests two programs' LDA formation energies typically differed by 0.01 eV per atom, and by 0.02 in oxides."], "values": {"formation energy": -2.174}, "minus_measured": {"formation energy": 0.122}, "volume_above_measured_percent": -10.7, "vCPU_hours": 0.02, "longest_run": "Our DFT code, LDA relaxation (2 atoms, 128 k-points, 5 steps): 7 s on 4 vCPUs (Intel Xeon)"}], "GGAs": [{"method": "BLYP", "program": "our DFT code", "values": {"formation energy": -1.991}, "minus_measured": {"formation energy": 0.305}, "volume_above_measured_percent": 14.7, "vCPU_hours": 0.021, "longest_run": "Our DFT code, BLYP relaxation (2 atoms, 128 k-points, 6 steps): 8 s on 4 vCPUs (Intel Xeon)"}, {"method": "PBE", "program": "VASP 6.6.1", "values": {"formation energy": -1.957}, "minus_measured": {"formation energy": 0.339}, "volume_above_measured_percent": 6.1}, {"method": "PBE", "program": "our DFT code", "values": {"formation energy": -1.963}, "minus_measured": {"formation energy": 0.333}, "volume_above_measured_percent": 6.2, "vCPU_hours": 0.0067, "longest_run": "Our DFT code, PBE relaxation (2 atoms, 128 k-points, 5 steps): 2 s on 4 vCPUs (Intel Xeon)"}, {"method": "PBEsol", "program": "our DFT code", "values": {"formation energy": -2.007}, "minus_measured": {"formation energy": 0.289}, "volume_above_measured_percent": -3.9, "vCPU_hours": 0.019, "longest_run": "Our DFT code, PBEsol relaxation (2 atoms, 128 k-points, 6 steps): 7 s on 4 vCPUs (Intel Xeon)"}, {"method": "PBEsol", "program": "VASP 6.6.1", "values": {"formation energy": -2.003}, "minus_measured": {"formation energy": 0.293}, "volume_above_measured_percent": -3.9}, {"method": "revPBE", "program": "our DFT code", "values": {"formation energy": -1.875}, "minus_measured": {"formation energy": 0.421}, "volume_above_measured_percent": 17.1, "vCPU_hours": 0.024, "longest_run": "Our DFT code, revPBE relaxation (2 atoms, 128 k-points, 5 steps): 10 s on 4 vCPUs (Intel Xeon)"}, {"method": "RPBE", "program": "our DFT code", "values": {"formation energy": -1.883}, "minus_measured": {"formation energy": 0.413}, "volume_above_measured_percent": 20.3, "vCPU_hours": 0.019, "longest_run": "Our DFT code, RPBE relaxation (2 atoms, 500 k-points, 2 steps): 8 s on 4 vCPUs (Intel Xeon)"}], "GGAs with dispersion forces": [{"method": "BEEF-vdW", "program": "VASP 6.6.1", "values": {"formation energy": -2.121}, "minus_measured": {"formation energy": 0.175}, "volume_above_measured_percent": 11.6}, {"method": "optB86b-vdW", "program": "VASP 6.6.1", "values": {"formation energy": -2.208}, "minus_measured": {"formation energy": 0.088}, "volume_above_measured_percent": -2.5}, {"method": "optB88-vdW", "program": "VASP 6.6.1", "values": {"formation energy": -2.257}, "minus_measured": {"formation energy": 0.039}, "volume_above_measured_percent": -1.4}, {"method": "PBE+D3", "program": "our DFT code", "values": {"formation energy": -2.112}, "minus_measured": {"formation energy": 0.184}, "volume_above_measured_percent": 0.6, "vCPU_hours": 0.0078}, {"method": "rev-vdW-DF2", "program": "VASP 6.6.1", "values": {"formation energy": -2.155}, "minus_measured": {"formation energy": 0.141}, "volume_above_measured_percent": -1.9}, {"method": "revPBE+D3", "program": "our DFT code", "values": {"formation energy": -2.119}, "minus_measured": {"formation energy": 0.177}, "volume_above_measured_percent": 5.5, "vCPU_hours": 0.02, "longest_run": "Our DFT code, revPBE+D3 relaxation (2 atoms, 500 k-points, 2 steps): 7 s on 4 vCPUs (Intel Xeon)"}, {"method": "rVV10", "program": "VASP 6.6.1", "values": {"formation energy": -2.194}, "minus_measured": {"formation energy": 0.102}, "volume_above_measured_percent": -1.8}, {"method": "vdW-DF-cx", "program": "VASP 6.6.1", "values": {"formation energy": -2.161}, "minus_measured": {"formation energy": 0.135}, "volume_above_measured_percent": -3.1}, {"method": "vdW-DF2", "program": "VASP 6.6.1", "values": {"formation energy": -2.254}, "minus_measured": {"formation energy": 0.042}, "volume_above_measured_percent": 6.8}, {"method": "vdW-DF3-opt2", "program": "VASP 6.6.1", "values": {"formation energy": -2.18}, "minus_measured": {"formation energy": 0.116}, "volume_above_measured_percent": -3.4}], "meta-GGAs": [{"method": "LAK", "program": "VASP 6.6.1", "values": {"formation energy": -2.339}, "minus_measured": {"formation energy": -0.043}, "volume_above_measured_percent": 0.7}, {"method": "MS2", "program": "VASP 6.6.1", "values": {"formation energy": -2.095}, "minus_measured": {"formation energy": 0.201}, "volume_above_measured_percent": 1.3}, {"method": "revTPSS", "program": "VASP 6.6.1", "notes": ["In our tests this functional took one or more elements, which it isn't run on, to energies that seem too low by over 0.1 eV per atom. A compound could do the same."], "values": {"formation energy": -2.012}, "minus_measured": {"formation energy": 0.284}, "volume_above_measured_percent": 1.9}, {"method": "r²SCAN", "program": "our DFT code", "values": {"formation energy": -2.248, "cohesive energy": 3.24}, "minus_measured": {"formation energy": 0.048, "cohesive energy": -0.08}, "volume_above_measured_percent": 1.3, "vCPU_hours": 0.017, "longest_run": "Our DFT code, r²SCAN single point with band energies (2 atoms, 128 k-points, bands at 48 k-points): 4 s on 4 vCPUs (Intel Xeon)"}, {"method": "r²SCAN", "program": "VASP 6.6.1", "values": {"formation energy": -2.242, "cohesive energy": 3.23}, "minus_measured": {"formation energy": 0.054, "cohesive energy": -0.09}, "volume_above_measured_percent": 1.2}, {"method": "r²SCAN", "program": "ABINIT 10.8.3", "values": {"formation energy": -2.241}, "minus_measured": {"formation energy": 0.055}, "volume_above_measured_percent": 1.9}, {"method": "r²SCAN+D3", "program": "our DFT code", "values": {"formation energy": -2.324}, "minus_measured": {"formation energy": -0.028}, "volume_above_measured_percent": -1.2, "vCPU_hours": 0.031, "longest_run": "Our DFT code, r²SCAN+D3 relaxation (2 atoms, 128 k-points, 5 steps): 14 s on 4 vCPUs (Intel Xeon)"}, {"method": "r²SCAN+D4", "program": "our DFT code", "values": {"formation energy": -2.29}, "minus_measured": {"formation energy": 0.006}, "volume_above_measured_percent": 0.0, "vCPU_hours": 0.028, "longest_run": "Our DFT code, r²SCAN+D4 relaxation (2 atoms, 128 k-points, 4 steps): 13 s on 4 vCPUs (Intel Xeon)"}, {"method": "r²SCAN+rVV10", "program": "our DFT code", "values": {"formation energy": -2.341, "cohesive energy": 3.39}, "minus_measured": {"formation energy": -0.045, "cohesive energy": 0.07}, "volume_above_measured_percent": -2.8, "vCPU_hours": 0.021, "longest_run": "Our DFT code, r²SCAN+rVV10 relaxation (2 atoms, 128 k-points, 5 steps): 7 s on 4 vCPUs (Intel Xeon)"}, {"method": "r²SCAN-L", "program": "VASP 6.6.1", "notes": ["In our tests this functional took one or more elements, which it isn't run on, to energies that seem too low by over 0.1 eV per atom. A compound could do the same."], "values": {"formation energy": -2.179}, "minus_measured": {"formation energy": 0.117}, "volume_above_measured_percent": -0.4}, {"method": "SCAN", "program": "VASP 6.6.1", "values": {"formation energy": -2.267}, "minus_measured": {"formation energy": 0.029}, "volume_above_measured_percent": -0.3}], "hybrid functionals": [{"method": "B3LYP", "program": "our DFT code", "values": {"formation energy": -2.112}, "minus_measured": {"formation energy": 0.184}, "volume_above_measured_percent": 10.2, "vCPU_hours": 0.082, "longest_run": "Our DFT code, B3LYP relaxation (2 atoms, 54 k-points, 5 steps): 10 s on 16 vCPUs (Intel Xeon)"}, {"method": "HSE06", "program": "our DFT code", "values": {"formation energy": -2.055}, "minus_measured": {"formation energy": 0.241}, "volume_above_measured_percent": 3.8, "vCPU_hours": 0.15, "longest_run": "Our DFT code, HSE06 relaxation (2 atoms, 54 k-points, 4 steps): 24 s on 16 vCPUs (Intel Xeon)"}, {"method": "HSE06", "program": "VASP 6.6.1", "values": {"formation energy": -2.05}, "minus_measured": {"formation energy": 0.246}, "volume_above_measured_percent": 4.0}, {"method": "HSE06+D3", "program": "our DFT code", "values": {"formation energy": -2.276}, "minus_measured": {"formation energy": 0.02}, "volume_above_measured_percent": -3.9, "vCPU_hours": 0.088, "longest_run": "Our DFT code, r²SCAN+rVV10 relaxation (2 atoms, 128 k-points, 5 steps): 7 s on 4 vCPUs (Intel Xeon)"}, {"method": "HSEsol", "program": "our DFT code", "values": {"formation energy": -2.102}, "minus_measured": {"formation energy": 0.194}, "volume_above_measured_percent": -3.6, "vCPU_hours": 0.12, "longest_run": "Our DFT code, HSEsol single point with band energies (2 atoms, 5×5×5 k-mesh, bands at 3 k-points): 14 s on 16 vCPUs (Intel Xeon)"}, {"method": "PBE0", "program": "our DFT code", "values": {"formation energy": -2.076}, "minus_measured": {"formation energy": 0.22}, "volume_above_measured_percent": 3.4, "vCPU_hours": 0.19, "longest_run": "Our DFT code, PBE0 relaxation (2 atoms, 54 k-points, 4 steps): 32 s on 16 vCPUs (Intel Xeon)"}, {"method": "r²SCAN0", "program": "our DFT code", "values": {"formation energy": -2.271}, "minus_measured": {"formation energy": 0.025}, "volume_above_measured_percent": 0.3, "vCPU_hours": 0.3, "longest_run": "Our DFT code, r²SCAN0 single point with band energies (2 atoms, 5×5×5 k-mesh, bands at 3 k-points): 36 s on 16 vCPUs (Intel Xeon)"}, {"method": "r²SCANh", "program": "our DFT code", "values": {"formation energy": -2.258}, "minus_measured": {"formation energy": 0.038}, "volume_above_measured_percent": 0.9, "vCPU_hours": 0.19, "longest_run": "Our DFT code, r²SCANh relaxation (2 atoms, 54 k-points, 4 steps): 31 s on 16 vCPUs (Intel Xeon)"}]}, "without_a_value": [{"methods": ["AM05 in VASP"], "why": "It ran, and gave no value of this that we count. Its report says: Elemental Cl couldn't be calculated in AM05, so there is no formation energy."}, {"methods": ["OFR2 in VASP"], "why": "Our set-up doesn't run it."}]}